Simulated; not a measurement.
{"formula": "BaCO3", "space_group": "Pnma", "property": "formation and cohesive energy", "units": {"formation energy": "eV per atom", "cohesive energy": "eV per atom"}, "notes": ["A measured enthalpy of formation is usually for about 298 K, and from the elements in their standard states. It includes zero-point motion and the heat that the compound and its elements take up from 0 K, which a calculated formation energy leaves out.", "The measured volume is a single paper's, mostly at room temperature, and other papers' can differ from it by 1 or 2%.", "The starting structure is a measured one from the Crystallography Open Database, with 20 atoms in the primitive cell.", "A method without structure_from relaxed the crystal itself. Its time sums all of its runs on this crystal, with any search of magnetic orders. A method with structure_from starts from that ground state, whose runs its time leaves out, and so does one with relaxed_again_from, which then relaxes the crystal by its own method. Runs on elements and free atoms, which many crystals share, are mostly left out too. Machines differ, so like runs' times can differ severalfold. K-points are counted before symmetry."], "measured": [{"quantity": "enthalpy of formation", "value": -2.514, "conditions": "at 298 K, taken here to be of the form with space group Pnma", "source": "quoted by Yagovitin et al., Membranes, 2022"}, {"quantity": "cohesive energy", "value": 5.93, "conditions": "as an enthalpy, which we made from the first enthalpy of formation above and the elements' measured enthalpies of atomisation at 298 K", "source": "for the elements, McBride et al., NASA Glenn Coefficients for Calculating Thermodynamic Properties of Individual Species, 2002; Cox et al., CODATA Key Values for Thermodynamics, 1989", "remark": "Vibrations, and the free atoms' spin–orbit coupling, usually put such a value below the cohesive energy that is calculated without them, most of all with light or with heavy elements."}], "calculated": {"learned potentials": [{"method": "MACE-MPA-0 (a learned potential that was trained on PBE), at its own relaxed structure and not DFT's", "program": "UPET 0.3.1; MACE 0.3.16; ASE 3.30", "values": {"formation energy": -2.209}, "minus_measured": {"formation energy": 0.305}, "vCPU_hours": 0.58, "longest_run": "The learned potentials MACE-MPA-0, PET-MAD, PET-OMat and PET-OMATPES, relaxation in each (30 atoms): 2.0 min on 4 vCPUs (Intel Xeon)", "time_is_shared_with": ["PET-MAD", "PET-OMATPES", "PET-OMat"]}, {"method": "PET-MAD (a learned potential that was trained on r²SCAN), at its own relaxed structure and not DFT's", "program": "UPET 0.3.1; MACE 0.3.16; ASE 3.30", "values": {"formation energy": -2.469}, "minus_measured": {"formation energy": 0.045}, "vCPU_hours": 0.58, "longest_run": "The learned potentials MACE-MPA-0, PET-MAD, PET-OMat and PET-OMATPES, relaxation in each (30 atoms): 2.0 min on 4 vCPUs (Intel Xeon)", "time_is_shared_with": ["PET-OMATPES", "PET-OMat", "MACE-MPA-0"]}, {"method": "PET-OMat (a learned potential that was trained on PBE), at its own relaxed structure and not DFT's", "program": "UPET 0.3.1; MACE 0.3.16; ASE 3.30", "values": {"formation energy": -2.265}, "minus_measured": {"formation energy": 0.249}, "vCPU_hours": 0.58, "longest_run": "The learned potentials MACE-MPA-0, PET-MAD, PET-OMat and PET-OMATPES, relaxation in each (30 atoms): 2.0 min on 4 vCPUs (Intel Xeon)", "time_is_shared_with": ["PET-MAD", "PET-OMATPES", "MACE-MPA-0"]}, {"method": "PET-OMATPES (a learned potential that was trained on r²SCAN), at its own relaxed structure and not DFT's", "program": "UPET 0.3.1; MACE 0.3.16; ASE 3.30", "values": {"formation energy": -2.433}, "minus_measured": {"formation energy": 0.081}, "vCPU_hours": 0.58, "longest_run": "The learned potentials MACE-MPA-0, PET-MAD, PET-OMat and PET-OMATPES, relaxation in each (30 atoms): 2.0 min on 4 vCPUs (Intel Xeon)", "time_is_shared_with": ["PET-MAD", "PET-OMat", "MACE-MPA-0"]}], "the local density approximation": [{"method": "LDA", "program": "our DFT code", "notes": ["Its PAW files were made for PBE, and in tests two programs' LDA formation energies typically differed by 0.01 eV per atom, and by 0.02 in oxides."], "values": {"formation energy": -2.574}, "minus_measured": {"formation energy": -0.06}, "volume_above_measured_percent": -6.7, "vCPU_hours": 0.076, "longest_run": "Our DFT code, LDA single point (20 atoms, 144 k-points): 16 s on 4 vCPUs (AMD EPYC)"}], "GGAs": [{"method": "BLYP", "program": "our DFT code", "values": {"formation energy": -2.324}, "minus_measured": {"formation energy": 0.19}, "volume_above_measured_percent": 7.8, "vCPU_hours": 0.14, "longest_run": "Our DFT code, BLYP single point with band energies (20 atoms, 36 k-points, bands at 60 k-points): 18 s on 16 vCPUs (Intel Xeon)"}, {"method": "PBE", "program": "VASP 6.6.1", "values": {"formation energy": -2.287}, "minus_measured": {"formation energy": 0.227}, "volume_above_measured_percent": 3.4}, {"method": "PBE", "program": "our DFT code", "values": {"formation energy": -2.287}, "minus_measured": {"formation energy": 0.227}, "volume_above_measured_percent": 3.5, "vCPU_hours": 0.081, "longest_run": "Our DFT code, PBE single point (20 atoms, 120 k-points): 15 s on 4 vCPUs (AMD EPYC)"}, {"method": "PBEsol", "program": "our DFT code", "values": {"formation energy": -2.359}, "minus_measured": {"formation energy": 0.155}, "volume_above_measured_percent": -2.1, "vCPU_hours": 0.071, "longest_run": "Our DFT code, PBEsol relaxation (20 atoms, 36 k-points, 7 steps): 14 s on 4 vCPUs (AMD EPYC)"}, {"method": "PBEsol", "program": "VASP 6.6.1", "values": {"formation energy": -2.361}, "minus_measured": {"formation energy": 0.153}, "volume_above_measured_percent": -2.0}, {"method": "revPBE", "program": "our DFT code", "values": {"formation energy": -2.17}, "minus_measured": {"formation energy": 0.344}, "volume_above_measured_percent": 7.9, "vCPU_hours": 0.09, "longest_run": "Our DFT code, revPBE relaxation (20 atoms, 36 k-points, 7 steps): 15 s on 4 vCPUs (AMD EPYC)"}, {"method": "RPBE", "program": "our DFT code", "values": {"formation energy": -2.169}, "minus_measured": {"formation energy": 0.345}, "volume_above_measured_percent": 9.3, "vCPU_hours": 0.088, "longest_run": "Our DFT code, RPBE single point (20 atoms, 120 k-points): 16 s on 4 vCPUs (AMD EPYC)"}], "GGAs with dispersion forces": [{"method": "BEEF-vdW", "program": "VASP 6.6.1", "values": {"formation energy": -2.331}, "minus_measured": {"formation energy": 0.183}, "volume_above_measured_percent": 5.4}, {"method": "optB86b-vdW", "program": "VASP 6.6.1", "values": {"formation energy": -2.421}, "minus_measured": {"formation energy": 0.093}, "volume_above_measured_percent": -1.3}, {"method": "optB88-vdW", "program": "VASP 6.6.1", "values": {"formation energy": -2.464}, "minus_measured": {"formation energy": 0.05}, "volume_above_measured_percent": -0.4}, {"method": "PBE+D3", "program": "our DFT code", "values": {"formation energy": -2.348}, "minus_measured": {"formation energy": 0.166}, "volume_above_measured_percent": 0.6, "vCPU_hours": 0.086, "longest_run": "Our DFT code, PBE+D3 single point (20 atoms, 120 k-points): 14 s on 4 vCPUs (AMD EPYC)"}, {"method": "rev-vdW-DF2", "program": "VASP 6.6.1", "values": {"formation energy": -2.405}, "minus_measured": {"formation energy": 0.109}, "volume_above_measured_percent": -0.7}, {"method": "revPBE+D3", "program": "our DFT code", "values": {"formation energy": -2.284}, "minus_measured": {"formation energy": 0.23}, "volume_above_measured_percent": 1.9, "vCPU_hours": 0.12, "longest_run": "Our DFT code, revPBE+D3 relaxation (20 atoms, 36 k-points, 7 steps): 23 s on 4 vCPUs (Intel Xeon)"}, {"method": "rVV10", "program": "VASP 6.6.1", "values": {"formation energy": -2.406}, "minus_measured": {"formation energy": 0.108}, "volume_above_measured_percent": 0.7}, {"method": "vdW-DF-cx", "program": "VASP 6.6.1", "values": {"formation energy": -2.383}, "minus_measured": {"formation energy": 0.131}, "volume_above_measured_percent": -1.9}, {"method": "vdW-DF2", "program": "VASP 6.6.1", "values": {"formation energy": -2.453}, "minus_measured": {"formation energy": 0.061}, "volume_above_measured_percent": 6.3}, {"method": "vdW-DF3-opt2", "program": "VASP 6.6.1", "values": {"formation energy": -2.434}, "minus_measured": {"formation energy": 0.08}, "volume_above_measured_percent": -1.6}, {"method": "BEEF-vdW, with its ensemble's spread", "program": "VASP 6.6.1", "relaxed_again_from": "r²SCAN", "uncertainty_of_the_calculation": {"formation energy": 0.16}, "values": {"formation energy": -2.331}, "minus_measured": {"formation energy": 0.183}}], "meta-GGAs": [{"method": "LAK", "program": "VASP 6.6.1", "values": {"formation energy": -2.47}, "minus_measured": {"formation energy": 0.044}, "volume_above_measured_percent": 1.9}, {"method": "MS2", "program": "VASP 6.6.1", "values": {"formation energy": -2.324}, "minus_measured": {"formation energy": 0.19}, "volume_above_measured_percent": 0.4}, {"method": "revTPSS", "program": "VASP 6.6.1", "notes": ["In our tests this functional took one or more elements, which it isn't run on, to energies that seem too low by over 0.1 eV per atom. A compound could do the same."], "values": {"formation energy": -2.283}, "minus_measured": {"formation energy": 0.231}, "volume_above_measured_percent": 1.3}, {"method": "r²SCAN", "program": "our DFT code", "values": {"formation energy": -2.45, "cohesive energy": 6.09}, "minus_measured": {"formation energy": 0.064, "cohesive energy": 0.16}, "volume_above_measured_percent": 0.2, "vCPU_hours": 0.12, "longest_run": "Our DFT code, r²SCAN single point (20 atoms, 120 k-points): 17 s on 4 vCPUs (AMD EPYC)"}, {"method": "r²SCAN", "program": "VASP 6.6.1", "values": {"formation energy": -2.45, "cohesive energy": 6.06}, "minus_measured": {"formation energy": 0.064, "cohesive energy": 0.13}, "volume_above_measured_percent": 0.3}, {"method": "r²SCAN", "program": "ABINIT 10.8.3", "notes": ["With this program's PAW files, the formation energies of some oxides, nitrides and fluorides lay 0.04 to 0.07 eV per atom from another program's in tests."], "values": {"formation energy": -2.428}, "minus_measured": {"formation energy": 0.086}, "volume_above_measured_percent": 1.7}, {"method": "r²SCAN+D3", "program": "our DFT code", "values": {"formation energy": -2.479}, "minus_measured": {"formation energy": 0.035}, "volume_above_measured_percent": -1.1, "vCPU_hours": 0.13, "longest_run": "Our DFT code, r²SCAN+D3 single point (20 atoms, 120 k-points): 17 s on 4 vCPUs (AMD EPYC)"}, {"method": "r²SCAN+D4", "program": "our DFT code", "values": {"formation energy": -2.478}, "minus_measured": {"formation energy": 0.036}, "volume_above_measured_percent": -0.9, "vCPU_hours": 0.1, "longest_run": "Our DFT code, r²SCAN+D4 single point (20 atoms, 120 k-points): 17 s on 4 vCPUs (AMD EPYC)"}, {"method": "r²SCAN+rVV10", "program": "our DFT code", "values": {"formation energy": -2.495, "cohesive energy": 6.19}, "minus_measured": {"formation energy": 0.019, "cohesive energy": 0.26}, "volume_above_measured_percent": -2.1, "vCPU_hours": 0.099, "longest_run": "Our DFT code, r²SCAN+rVV10 relaxation (20 atoms, 36 k-points, 7 steps): 30 s on 4 vCPUs (Intel Xeon Platinum 8488C)"}, {"method": "SCAN", "program": "VASP 6.6.1", "values": {"formation energy": -2.484}, "minus_measured": {"formation energy": 0.03}, "volume_above_measured_percent": -0.6}], "hybrid functionals": [{"method": "B3LYP", "program": "our DFT code", "values": {"formation energy": -2.439}, "minus_measured": {"formation energy": 0.075}, "volume_above_measured_percent": 4.8, "vCPU_hours": 0.39, "longest_run": "Our DFT code, B3LYP relaxation (20 atoms, 12 k-points, 7 steps): 37 s on 16 vCPUs (Intel Xeon)"}, {"method": "HSE06", "program": "our DFT code", "values": {"formation energy": -2.367}, "minus_measured": {"formation energy": 0.147}, "volume_above_measured_percent": 1.4, "vCPU_hours": 0.29, "longest_run": "Our DFT code, HSE06 relaxation (20 atoms, 12 k-points, 5 steps): 20 s on 16 vCPUs (AMD EPYC)"}, {"method": "HSE06", "program": "VASP 6.6.1", "values": {"formation energy": -2.367}, "minus_measured": {"formation energy": 0.147}, "volume_above_measured_percent": 1.4}, {"method": "HSE06+D3", "program": "our DFT code", "values": {"formation energy": -2.441}, "minus_measured": {"formation energy": 0.073}, "volume_above_measured_percent": -2.4, "vCPU_hours": 0.28, "longest_run": "Our DFT code, r²SCAN+rVV10 relaxation (20 atoms, 36 k-points, 7 steps): 30 s on 4 vCPUs (Intel Xeon Platinum 8488C)"}, {"method": "HSEsol", "program": "our DFT code", "values": {"formation energy": -2.433}, "minus_measured": {"formation energy": 0.081}, "volume_above_measured_percent": -2.7, "vCPU_hours": 1.1, "longest_run": "Our DFT code, HSEsol relaxation (20 atoms, 12 k-points, 6 steps): 3.0 min on 16 vCPUs (AMD EPYC)"}, {"method": "PBE0", "program": "our DFT code", "values": {"formation energy": -2.382}, "minus_measured": {"formation energy": 0.132}, "volume_above_measured_percent": 1.2, "vCPU_hours": 0.5, "longest_run": "Our DFT code, PBE0 relaxation (20 atoms, 12 k-points, 5 steps): 56 s on 16 vCPUs (Intel Xeon)"}, {"method": "r²SCAN0", "program": "our DFT code", "values": {"formation energy": -2.489}, "minus_measured": {"formation energy": 0.025}, "volume_above_measured_percent": -0.7, "vCPU_hours": 0.39, "longest_run": "Our DFT code, r²SCAN0 single point (20 atoms, 24 k-points): 29 s on 16 vCPUs (Intel Xeon)"}, {"method": "r²SCANh", "program": "our DFT code", "values": {"formation energy": -2.466}, "minus_measured": {"formation energy": 0.048}, "volume_above_measured_percent": -0.1, "vCPU_hours": 0.29, "longest_run": "Our DFT code, r²SCANh relaxation (20 atoms, 12 k-points, 5 steps): 25 s on 16 vCPUs (AMD EPYC)"}], "the RPA": [{"method": "RPA", "program": "VASP 6.6.1", "structure_from": "r²SCAN", "uncertainty_of_the_calculation": {"formation energy": 0.03, "cohesive energy": 0.05}, "notes": ["The RPA's orbitals, r²SCAN's and not PBEsol's, were chosen here partly because they matched measured energies and volumes slightly better, in tests that may have included this crystal."], "values": {"formation energy": -2.45, "cohesive energy": 5.7}, "minus_measured": {"formation energy": 0.06, "cohesive energy": -0.23}}], "quantum Monte Carlo and coupled clusters": [{"method": "diffusion Monte Carlo", "program": "QMCPACK 4.4.0; Quantum ESPRESSO 7.5", "structure_from": "r²SCAN", "uncertainty_of_the_calculation": {"cohesive energy": 0.08}, "values": {"cohesive energy": 5.97}, "minus_measured": {"cohesive energy": 0.04}}]}, "without_a_value": [{"methods": ["AM05 in VASP"], "why": "It ran, and gave no value of this that we count. Its report says: Elemental C couldn't be calculated in AM05, so there is no formation energy."}, {"methods": ["r²SCAN-L in VASP"], "why": "Our set-up doesn't run it."}, {"methods": ["OFR2 in VASP"], "why": "Our set-up doesn't run it."}, {"methods": ["AFQMC on cohesion, on r²SCAN in our DFT code"], "why": "Our set-up doesn't run it: Its cell has over 96 electrons to be walked, which is too many for the memory that a run is given here, in the larger basis that a cohesive energy needs."}]}